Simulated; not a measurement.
{"formula": "CrPt3", "space_group": "Pm-3m", "property": "magnetic order and moments", "units": {"net spin moment": "μB per formula unit", "spin moment of Cr": "μB"}, "notes": ["A real order can be non-collinear, or repeat over a longer distance than any of the few arrangements that are calculated.", "A measured moment includes the orbital part, which a calculation without spin–orbit coupling leaves out.", "An ordered moment that is measured by neutrons includes the orbital part, and in an antiferromagnet is lowered by zero-point fluctuations of the spins, while a calculated one is the spin within a sphere.", "An atom's calculated moment is the spin within a sphere whose radius is about 0.4 of its shortest bond. That isn't what is measured: in an ionic crystal it leaves out part of the ion's spin, a tenth in one test. So no difference from a measured moment is worked out.", "The measured volume is a single paper's, mostly at room temperature, and other papers' can differ from it by 1 or 2%.", "A ground state's magnetic order is among collinear orders.", "A ground state's net spin moment is of the spins alone.", "A ground state's spin moment of Cr is of the spin within an atomic sphere.", "A hybrid's magnetic order is among a few collinear orders from r²SCAN's search.", "The starting structure is a measured one from the Crystallography Open Database, with 4 atoms in the primitive cell.", "Each ground state has the lowest of a few collinear magnetic orders, which needn't be the real crystal's.", "A method without structure_from relaxed the crystal itself. Its time sums all of its runs on this crystal, with any search of magnetic orders. A method with structure_from starts from that ground state, whose runs its time leaves out, and so does one with relaxed_again_from, which then relaxes the crystal by its own method. Runs on elements and free atoms, which many crystals share, are mostly left out too. Machines differ, so like runs' times can differ severalfold. K-points are counted before symmetry."], "measured": [{"quantity": "magnetic order", "value": "ferrimagnetic", "conditions": "by magnetic measurements, on an annealed alloy", "source": "Besnus et al., Le Journal de Physique Colloques, 1974"}, {"quantity": "net moment", "value": 2.52, "conditions": "from the magnetisation, on an annealed alloy", "source": "Besnus et al., Le Journal de Physique Colloques, 1974"}], "calculated": {"the local density approximation": [{"method": "LDA", "program": "our DFT code", "values": {"magnetic order": "ferromagnetic", "net spin moment": 2.59, "spin moment of Cr": 2.48}, "minus_measured": {"net spin moment": 0.07}, "volume_above_measured_percent": -3.1, "vCPU_hours": 0.44, "longest_run": "Our DFT code, LDA single point (16 atoms, 392 k-points, spin-polarised): 40 s on 4 vCPUs (Intel Xeon)"}], "GGAs": [{"method": "AM05", "program": "VASP 6.6.1", "values": {"magnetic order": "ferromagnetic", "net spin moment": 2.64, "spin moment of Cr": 2.59}, "minus_measured": {"net spin moment": 0.12}, "volume_above_measured_percent": -1.5}, {"method": "BLYP", "program": "our DFT code", "caution": "Some of these results are doubtful; see the notes after them.", "values": {"magnetic order": "ferromagnetic", "net spin moment": 2.74, "spin moment of Cr": 2.85}, "minus_measured": {"net spin moment": 0.22}, "volume_above_measured_percent": 9.2, "vCPU_hours": 0.81, "longest_run": "Our DFT code, BLYP relaxation (8 atoms, 7×7×7 k-mesh, spin-polarised, 4 steps): 43 s on 16 vCPUs (AMD EPYC)", "notes_on_the_results": {"notes": ["By our own fit to the orders' energies, the couplings compete. So a non-collinear order, which this search leaves out, may be lower."]}}, {"method": "PBE", "program": "VASP 6.6.1", "values": {"magnetic order": "ferromagnetic", "net spin moment": 2.7, "spin moment of Cr": 2.75}, "minus_measured": {"net spin moment": 0.18}, "volume_above_measured_percent": 3.3}, {"method": "PBE", "program": "our DFT code", "values": {"magnetic order": "ferromagnetic", "net spin moment": 2.68, "spin moment of Cr": 2.74}, "minus_measured": {"net spin moment": 0.16}, "volume_above_measured_percent": 3.2, "vCPU_hours": 0.62, "longest_run": "Our DFT code, PBE relaxation (4 atoms, 3,456 k-points, spin-polarised, 4 steps): 44 s on 4 vCPUs (Intel Xeon)"}, {"method": "PBEsol", "program": "our DFT code", "values": {"magnetic order": "ferromagnetic", "net spin moment": 2.64, "spin moment of Cr": 2.62}, "minus_measured": {"net spin moment": 0.12}, "volume_above_measured_percent": -0.9, "vCPU_hours": 0.52, "longest_run": "Our DFT code, PBEsol single point (16 atoms, 392 k-points, spin-polarised): 1.8 min on 4 vCPUs (Intel Xeon)"}, {"method": "PBEsol", "program": "VASP 6.6.1", "values": {"magnetic order": "ferromagnetic", "net spin moment": 2.65, "spin moment of Cr": 2.62}, "minus_measured": {"net spin moment": 0.13}, "volume_above_measured_percent": -0.8}, {"method": "revPBE", "program": "our DFT code", "values": {"magnetic order": "ferromagnetic", "net spin moment": 2.71, "spin moment of Cr": 2.82}, "minus_measured": {"net spin moment": 0.19}, "volume_above_measured_percent": 4.7, "vCPU_hours": 0.78, "longest_run": "Our DFT code, revPBE relaxation (8 atoms, 7×7×7 k-mesh, spin-polarised, 4 steps): 72 s on 16 vCPUs (Intel Xeon)"}, {"method": "RPBE", "program": "our DFT code", "values": {"magnetic order": "ferromagnetic", "net spin moment": 2.72, "spin moment of Cr": 2.84}, "minus_measured": {"net spin moment": 0.2}, "volume_above_measured_percent": 5.3, "vCPU_hours": 0.81, "longest_run": "Our DFT code, RPBE single point (16 atoms, 864 k-points, spin-polarised): 36 s on 16 vCPUs (Intel Xeon)"}], "GGAs with dispersion forces": [{"method": "BEEF-vdW", "program": "VASP 6.6.1", "qualified_as": {"net spin moment": "in its own antiferromagnetic order"}, "values": {"magnetic order": "antiferromagnetic", "net spin moment": 0.0, "spin moment of Cr": 3.1}, "minus_measured": {"net spin moment": -2.52}, "volume_above_measured_percent": 6.4}, {"method": "optB86b-vdW", "program": "VASP 6.6.1", "values": {"magnetic order": "ferromagnetic", "net spin moment": 2.7, "spin moment of Cr": 2.71}, "minus_measured": {"net spin moment": 0.18}, "volume_above_measured_percent": 1.4}, {"method": "optB88-vdW", "program": "VASP 6.6.1", "values": {"magnetic order": "ferromagnetic", "net spin moment": 2.72, "spin moment of Cr": 2.77}, "minus_measured": {"net spin moment": 0.2}, "volume_above_measured_percent": 3.6}, {"method": "PBE+D3", "program": "our DFT code", "values": {"magnetic order": "ferromagnetic", "net spin moment": 2.66, "spin moment of Cr": 2.67}, "minus_measured": {"net spin moment": 0.14}, "volume_above_measured_percent": 0.0, "vCPU_hours": 0.74, "longest_run": "Our DFT code, PBE+D3 single point (16 atoms, 864 k-points, spin-polarised): 46 s on 16 vCPUs (AMD EPYC)"}, {"method": "rev-vdW-DF2", "program": "VASP 6.6.1", "values": {"magnetic order": "ferromagnetic", "net spin moment": 2.69, "spin moment of Cr": 2.7}, "minus_measured": {"net spin moment": 0.17}, "volume_above_measured_percent": 1.6}, {"method": "revPBE+D3", "program": "our DFT code", "values": {"magnetic order": "ferromagnetic", "net spin moment": 2.67, "spin moment of Cr": 2.67}, "minus_measured": {"net spin moment": 0.15}, "volume_above_measured_percent": -1.5, "vCPU_hours": 0.65, "longest_run": "Our DFT code, revPBE+D3 single point (16 atoms, 864 k-points, spin-polarised): 46 s on 16 vCPUs (Intel Xeon)"}, {"method": "rVV10", "program": "VASP 6.6.1", "values": {"magnetic order": "ferromagnetic", "net spin moment": 2.7, "spin moment of Cr": 2.72}, "minus_measured": {"net spin moment": 0.18}, "volume_above_measured_percent": 6.4}, {"method": "vdW-DF-cx", "program": "VASP 6.6.1", "values": {"magnetic order": "ferromagnetic", "net spin moment": 2.69, "spin moment of Cr": 2.68}, "minus_measured": {"net spin moment": 0.17}, "volume_above_measured_percent": 0.0}, {"method": "vdW-DF2", "program": "VASP 6.6.1", "qualified_as": {"net spin moment": "in its own antiferromagnetic order"}, "values": {"magnetic order": "antiferromagnetic", "net spin moment": 0.0, "spin moment of Cr": 3.13}, "minus_measured": {"net spin moment": -2.52}, "volume_above_measured_percent": 14.8}, {"method": "vdW-DF3-opt2", "program": "VASP 6.6.1", "values": {"magnetic order": "ferromagnetic", "net spin moment": 2.69, "spin moment of Cr": 2.68}, "minus_measured": {"net spin moment": 0.17}, "volume_above_measured_percent": 1.3}], "meta-GGAs": [{"method": "LAK", "program": "VASP 6.6.1", "qualified_as": {"net spin moment": "in its own antiferromagnetic order"}, "values": {"magnetic order": "antiferromagnetic", "net spin moment": 0.0, "spin moment of Cr": 3.25}, "minus_measured": {"net spin moment": -2.52}, "volume_above_measured_percent": 6.6}, {"method": "MS2", "program": "VASP 6.6.1", "notes": ["In our tests on magnetic metals, MS2's runs in VASP on one structure settled in states up to 0.17 eV per atom apart."], "values": {"magnetic order": "ferromagnetic", "net spin moment": 2.75, "spin moment of Cr": 2.71}, "minus_measured": {"net spin moment": 0.23}, "volume_above_measured_percent": -0.9}, {"method": "OFR2", "program": "VASP 6.6.1", "values": {"magnetic order": "ferromagnetic", "net spin moment": 2.77, "spin moment of Cr": 2.8}, "minus_measured": {"net spin moment": 0.25}, "volume_above_measured_percent": 0.0}, {"method": "revTPSS", "program": "VASP 6.6.1", "values": {"magnetic order": "ferromagnetic", "net spin moment": 2.72, "spin moment of Cr": 2.69}, "minus_measured": {"net spin moment": 0.2}, "volume_above_measured_percent": -0.6}, {"method": "r²SCAN", "program": "our DFT code", "qualified_as": {"magnetic order": "undecided", "net spin moment": "in its own antiferromagnetic order"}, "notes": ["In our tests r²SCAN made most magnetic metals' net moments too large, a few by over half. A weak moment can be several times too large, and even a large one may not be real."], "values": {"magnetic order": "antiferromagnetic", "net spin moment": 0.0, "spin moment of Cr": 3.14}, "minus_measured": {"net spin moment": -2.52}, "volume_above_measured_percent": 2.1, "vCPU_hours": 1.4, "longest_run": "Our DFT code, r²SCAN single point with band energies (16 atoms, 864 k-points, bands at 111 k-points, spin-polarised): 75 s on 16 vCPUs (Intel Xeon)"}, {"method": "r²SCAN", "program": "VASP 6.6.1", "qualified_as": {"net spin moment": "in its own antiferromagnetic order"}, "notes": ["In our tests r²SCAN made most magnetic metals' net moments too large, a few by over half. A weak moment can be several times too large, and even a large one may not be real."], "values": {"magnetic order": "antiferromagnetic", "net spin moment": 0.0, "spin moment of Cr": 3.25}, "minus_measured": {"net spin moment": -2.52}, "volume_above_measured_percent": 2.6}, {"method": "r²SCAN", "program": "ABINIT 10.8.3", "qualified_as": {"net spin moment": "in its own antiferromagnetic order"}, "notes": ["In our tests r²SCAN made most magnetic metals' net moments too large, a few by over half. A weak moment can be several times too large, and even a large one may not be real."], "values": {"magnetic order": "antiferromagnetic", "net spin moment": 0.0, "spin moment of Cr": 3.27}, "minus_measured": {"net spin moment": -2.52}, "volume_above_measured_percent": 3.3}, {"method": "r²SCAN+D3", "program": "our DFT code", "qualified_as": {"magnetic order": "undecided"}, "notes": ["In our tests, without D3, r²SCAN made most magnetic metals' net moments too large, a few by over half. A weak moment can be several times too large, and even a large one may not be real."], "values": {"magnetic order": "ferromagnetic", "net spin moment": 2.93, "spin moment of Cr": 3.04}, "minus_measured": {"net spin moment": 0.41}, "volume_above_measured_percent": 0.3, "vCPU_hours": 1.1, "longest_run": "Our DFT code, r²SCAN+D3 relaxation (8 atoms, 7×7×7 k-mesh, spin-polarised, 5 steps): 89 s on 16 vCPUs (Intel Xeon)"}, {"method": "r²SCAN+D4", "program": "our DFT code", "qualified_as": {"magnetic order": "undecided", "net spin moment": "in its own antiferromagnetic order"}, "notes": ["In our tests, without D4, r²SCAN made most magnetic metals' net moments too large, a few by over half. A weak moment can be several times too large, and even a large one may not be real."], "values": {"magnetic order": "antiferromagnetic", "net spin moment": 0.0, "spin moment of Cr": 3.12}, "minus_measured": {"net spin moment": -2.52}, "volume_above_measured_percent": 1.2, "vCPU_hours": 1.3, "longest_run": "Our DFT code, r²SCAN+D4 relaxation (8 atoms, 7×7×7 k-mesh, spin-polarised, 5 steps): 95 s on 16 vCPUs (Intel Xeon)"}, {"method": "r²SCAN+rVV10", "program": "our DFT code", "qualified_as": {"magnetic order": "undecided"}, "notes": ["In our tests, without rVV10, r²SCAN made most magnetic metals' net moments too large, a few by over half. A weak moment can be several times too large, and even a large one may not be real."], "values": {"magnetic order": "ferromagnetic", "net spin moment": 2.92, "spin moment of Cr": 3.04}, "minus_measured": {"net spin moment": 0.4}, "volume_above_measured_percent": 0.6, "vCPU_hours": 1.1, "longest_run": "Our DFT code, r²SCAN+rVV10 relaxation (8 atoms, 7×7×7 k-mesh, spin-polarised, 5 steps): 57 s on 16 vCPUs (AMD EPYC)"}, {"method": "SCAN", "program": "VASP 6.6.1", "values": {"magnetic order": "ferromagnetic", "net spin moment": 3.17, "spin moment of Cr": 3.0}, "minus_measured": {"net spin moment": 0.65}, "volume_above_measured_percent": -0.8}], "hybrid functionals": [{"method": "B3LYP", "program": "our DFT code", "qualified_as": {"net spin moment": "in its own antiferromagnetic order"}, "notes": ["In a magnetic alloy or element, B3LYP has several states of the d orbitals, and one of lower symmetry may lie below this one. In our tests in HSE06 one did in four of eight such metals, by 0.04 to 0.21 eV per atom. Opposed spins can themselves lower the symmetry and reach such a state, so the difference between the two orders may be off by as much."], "values": {"magnetic order": "antiferromagnetic", "net spin moment": 0.0, "spin moment of Cr": 3.36}, "minus_measured": {"net spin moment": -2.52}, "volume_above_measured_percent": 8.3, "vCPU_hours": 39, "longest_run": "Our DFT code, B3LYP relaxation (16 atoms, 128 k-points, spin-polarised, 6 steps): 24 min on 32 vCPUs (AMD EPYC)"}, {"method": "HSE06", "program": "our DFT code", "qualified_as": {"net spin moment": "in its own antiferromagnetic order"}, "notes": ["In a magnetic alloy or element, HSE06 has several states of the d orbitals, and one of lower symmetry may lie below this one. In our tests in HSE06 one did in four of eight such metals, by 0.04 to 0.21 eV per atom. Opposed spins can themselves lower the symmetry and reach such a state, so the difference between the two orders may be off by as much."], "values": {"magnetic order": "antiferromagnetic", "net spin moment": 0.0, "spin moment of Cr": 3.33}, "minus_measured": {"net spin moment": -2.52}, "volume_above_measured_percent": 2.7, "vCPU_hours": 43, "longest_run": "Our DFT code, HSE06 relaxation (16 atoms, 128 k-points, spin-polarised, 5 steps): 41 min on 32 vCPUs (Intel Xeon)"}, {"method": "HSE06+D3", "program": "our DFT code", "qualified_as": {"magnetic order": "undecided", "net spin moment": "in its own antiferromagnetic order"}, "notes": ["In a magnetic alloy or element, HSE06+D3 has several states of the d orbitals, and one of lower symmetry may lie below this one. In our tests in HSE06 one did in four of eight such metals, by 0.04 to 0.21 eV per atom. Opposed spins can themselves lower the symmetry and reach such a state, so the difference between the two orders may be off by as much."], "values": {"magnetic order": "antiferromagnetic", "net spin moment": 0.0, "spin moment of Cr": 3.28}, "minus_measured": {"net spin moment": -2.52}, "volume_above_measured_percent": -1.6, "vCPU_hours": 32, "longest_run": "Our DFT code, HSE06+D3 relaxation (16 atoms, 128 k-points, spin-polarised, 5 steps): 28 min on 32 vCPUs (AMD EPYC)"}, {"method": "HSEsol", "program": "our DFT code", "qualified_as": {"magnetic order": "undecided", "net spin moment": "in its own antiferromagnetic order"}, "notes": ["In a magnetic alloy or element, HSEsol has several states of the d orbitals, and one of lower symmetry may lie below this one. In our tests in HSE06 one did in four of eight such metals, by 0.04 to 0.21 eV per atom. Opposed spins can themselves lower the symmetry and reach such a state, so the difference between the two orders may be off by as much."], "values": {"magnetic order": "antiferromagnetic", "net spin moment": 0.0, "spin moment of Cr": 3.29}, "minus_measured": {"net spin moment": -2.52}, "volume_above_measured_percent": -0.1, "vCPU_hours": 70, "longest_run": "Our DFT code, HSEsol relaxation (16 atoms, 128 k-points, spin-polarised, 5 steps): 95 min on 32 vCPUs (Intel Xeon)"}, {"method": "PBE0", "program": "our DFT code", "qualified_as": {"net spin moment": "in its own antiferromagnetic order"}, "notes": ["In a magnetic alloy or element, PBE0 has several states of the d orbitals, and one of lower symmetry may lie below this one. In our tests in HSE06 one did in four of eight such metals, by 0.04 to 0.21 eV per atom. Opposed spins can themselves lower the symmetry and reach such a state, so the difference between the two orders may be off by as much."], "values": {"magnetic order": "antiferromagnetic", "net spin moment": 0.0, "spin moment of Cr": 3.3}, "minus_measured": {"net spin moment": -2.52}, "volume_above_measured_percent": 2.9, "vCPU_hours": 45, "longest_run": "Our DFT code, PBE0 relaxation (16 atoms, 128 k-points, spin-polarised, 5 steps): 38 min on 32 vCPUs (AMD EPYC)"}, {"method": "r²SCAN0", "program": "our DFT code", "qualified_as": {"net spin moment": "in its own antiferromagnetic order"}, "notes": ["In a magnetic alloy or element, r²SCAN0 has several states of the d orbitals, and one of lower symmetry may lie below this one. In our tests in HSE06 one did in four of eight such metals, by 0.04 to 0.21 eV per atom. Opposed spins can themselves lower the symmetry and reach such a state, so the difference between the two orders may be off by as much."], "values": {"magnetic order": "antiferromagnetic", "net spin moment": 0.0, "spin moment of Cr": 3.37}, "minus_measured": {"net spin moment": -2.52}, "volume_above_measured_percent": 2.2, "vCPU_hours": 52, "longest_run": "Our DFT code, r²SCAN0 relaxation (16 atoms, 128 k-points, spin-polarised, 5 steps): 60 min on 32 vCPUs (Intel Xeon)"}, {"method": "r²SCANh", "program": "our DFT code", "qualified_as": {"magnetic order": "undecided", "net spin moment": "in its own antiferromagnetic order"}, "notes": ["In a magnetic alloy or element, r²SCANh has several states of the d orbitals, and one of lower symmetry may lie below this one. In our tests in HSE06 one did in four of eight such metals, by 0.04 to 0.21 eV per atom. Opposed spins can themselves lower the symmetry and reach such a state, so the difference between the two orders may be off by as much."], "values": {"magnetic order": "antiferromagnetic", "net spin moment": 0.0, "spin moment of Cr": 3.32}, "minus_measured": {"net spin moment": -2.52}, "volume_above_measured_percent": 1.8, "vCPU_hours": 27, "longest_run": "Our DFT code, r²SCANh relaxation (16 atoms, 128 k-points, spin-polarised, 4 steps): 28 min on 32 vCPUs (Intel Xeon)"}]}, "without_a_value": [{"methods": ["PBE+U in our DFT code"], "why": "Our set-up doesn't run it: PBE+U's Hubbard U and elements' energies were fitted to oxides, and don't hold in an alloy."}, {"methods": ["r²SCAN-L in VASP"], "why": "It gave no result. It was stopped before it finished."}]}